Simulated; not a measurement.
{"formula": "Pb4V2O4(Se2O5)(SeO3)4", "space_group": "Fdd2", "property": "cell", "units": {"volume": "Å³ per atom", "a": "Å", "b": "Å", "c": "Å"}, "notes": ["The measured volume is a single paper's, mostly at room temperature, and other papers' can differ from it by 1 or 2%.", "A calculated cell leaves out zero-point and thermal expansion, unless its method names them.", "The starting structure is a measured one from the Crystallography Open Database, with 66 atoms in the primitive cell.", "The ground states with a U are in PBE+U (U = 2.4 eV on V).", "A method without structure_from relaxed the crystal itself. Its time sums all of its runs on this crystal, with any search of magnetic orders. A method with structure_from starts from that ground state, whose runs its time leaves out, and so does one with relaxed_again_from, which then relaxes the crystal by its own method. Runs on elements and free atoms, which many crystals share, are mostly left out too. Machines differ, so like runs' times can differ severalfold. K-points are counted before symmetry."], "measured": [{"quantity": "volume", "value": 15.07, "conditions": "at an unlisted temperature", "source": "Yeon et al., Inorganic Chemistry, 2011; COD 4327891"}, {"quantity": "a", "value": 12.215, "conditions": "at an unlisted temperature", "source": "Yeon et al., Inorganic Chemistry, 2011; COD 4327891"}, {"quantity": "b", "value": 25.029, "conditions": "at an unlisted temperature", "source": "Yeon et al., Inorganic Chemistry, 2011; COD 4327891"}, {"quantity": "c", "value": 13.015, "conditions": "at an unlisted temperature", "source": "Yeon et al., Inorganic Chemistry, 2011; COD 4327891"}], "calculated": {"the local density approximation": [{"method": "LDA", "program": "our DFT code", "values": {"volume": 14.0, "a": 12.063, "b": 24.203, "c": 12.659}, "minus_measured": {"volume": -1.07, "a": -0.152, "b": -0.826, "c": -0.356}, "volume_above_measured_percent": -7.1, "vCPU_hours": 1.3, "longest_run": "Our DFT code, LDA single point with band energies (66 atoms, 12 k-points, bands at 42 k-points): 51 s on 16 vCPUs (AMD EPYC)"}], "GGAs": [{"method": "AM05", "program": "VASP 6.6.1", "values": {"volume": 16.04, "a": 12.177, "b": 25.802, "c": 13.479}, "minus_measured": {"volume": 0.97, "a": -0.038, "b": 0.773, "c": 0.464}, "volume_above_measured_percent": 6.4}, {"method": "BLYP", "program": "our DFT code", "values": {"volume": 17.82, "a": 12.515, "b": 26.98, "c": 13.929}, "minus_measured": {"volume": 2.75, "a": 0.3, "b": 1.951, "c": 0.914}, "volume_above_measured_percent": 18.2, "vCPU_hours": 1.4, "longest_run": "Our DFT code, BLYP single point with band energies (66 atoms, 9 k-points, bands at 40 k-points): 87 s on 16 vCPUs (AMD EPYC)"}, {"method": "PBE", "program": "VASP 6.6.1", "values": {"volume": 16.61, "a": 12.357, "b": 26.095, "c": 13.603}, "minus_measured": {"volume": 1.54, "a": 0.142, "b": 1.066, "c": 0.588}, "volume_above_measured_percent": 10.2}, {"method": "PBE", "program": "our DFT code", "values": {"volume": 16.61, "a": 12.353, "b": 26.101, "c": 13.601}, "minus_measured": {"volume": 1.54, "a": 0.138, "b": 1.072, "c": 0.586}, "volume_above_measured_percent": 10.2, "vCPU_hours": 1.5, "longest_run": "Our DFT code, PBE single point with band energies (66 atoms, 9 k-points, bands at 40 k-points): 64 s on 16 vCPUs (AMD EPYC)"}, {"method": "PBEsol", "program": "our DFT code", "values": {"volume": 15.05, "a": 12.205, "b": 24.957, "c": 13.047}, "minus_measured": {"volume": -0.02, "a": -0.01, "b": -0.072, "c": 0.032}, "volume_above_measured_percent": -0.1, "vCPU_hours": 1.1, "longest_run": "Our DFT code, PBEsol single point with band energies (66 atoms, 9 k-points, bands at 42 k-points): 56 s on 16 vCPUs (AMD EPYC)"}, {"method": "PBEsol", "program": "VASP 6.6.1", "values": {"volume": 15.08, "a": 12.218, "b": 24.954, "c": 13.054}, "minus_measured": {"volume": 0.01, "a": 0.003, "b": -0.075, "c": 0.039}, "volume_above_measured_percent": 0.0}, {"method": "revPBE", "program": "our DFT code", "caution": "Some of these results are doubtful; see the notes after them.", "values": {"volume": 19.92, "a": 12.611, "b": 28.965, "c": 14.396}, "minus_measured": {"volume": 4.85, "a": 0.396, "b": 3.936, "c": 1.381}, "volume_above_measured_percent": 32.2, "vCPU_hours": 1.7, "longest_run": "Our DFT code, revPBE relaxation (66 atoms, 9 k-points, 13 steps): 73 s on 16 vCPUs (Intel Xeon)", "notes_on_the_results": {"notes": ["Its relaxation moved far from the starting structure, so its bonding may differ from the real crystal's."]}}, {"method": "RPBE", "program": "our DFT code", "caution": "Some of these results are doubtful; see the notes after them.", "values": {"volume": 20.38, "a": 12.715, "b": 29.298, "c": 14.444}, "minus_measured": {"volume": 5.31, "a": 0.5, "b": 4.269, "c": 1.429}, "volume_above_measured_percent": 35.2, "vCPU_hours": 1.6, "longest_run": "Our DFT code, RPBE relaxation (66 atoms, 9 k-points, 14 steps): 83 s on 16 vCPUs (Intel Xeon)", "notes_on_the_results": {"notes": ["Its relaxation moved far from the starting structure, so its bonding may differ from the real crystal's."]}}], "GGAs with dispersion forces": [{"method": "BEEF-vdW", "program": "VASP 6.6.1", "values": {"volume": 16.79, "a": 12.513, "b": 26.099, "c": 13.573}, "minus_measured": {"volume": 1.72, "a": 0.298, "b": 1.07, "c": 0.558}, "volume_above_measured_percent": 11.4}, {"method": "optB86b-vdW", "program": "VASP 6.6.1", "values": {"volume": 15.0, "a": 12.317, "b": 24.775, "c": 12.979}, "minus_measured": {"volume": -0.07, "a": 0.102, "b": -0.254, "c": -0.036}, "volume_above_measured_percent": -0.5}, {"method": "optB88-vdW", "program": "VASP 6.6.1", "values": {"volume": 15.19, "a": 12.356, "b": 24.909, "c": 13.028}, "minus_measured": {"volume": 0.12, "a": 0.141, "b": -0.12, "c": 0.013}, "volume_above_measured_percent": 0.8}, {"method": "PBE+D3", "program": "our DFT code", "caution": "Some of these results are doubtful; see the notes after them.", "values": {"volume": 15.5, "a": 12.39, "b": 25.184, "c": 13.118}, "minus_measured": {"volume": 0.43, "a": 0.175, "b": 0.155, "c": 0.103}, "volume_above_measured_percent": 2.9, "vCPU_hours": 1.7, "longest_run": "Our DFT code, PBE+D3 single point with band energies (66 atoms, 9 k-points, bands at 42 k-points): 88 s on 16 vCPUs (Intel Xeon)", "notes_on_the_results": {"notes": ["D3's coefficients change steeply with this crystal's size, which may have given it a false cell, energy, modulus or magnetic order."]}}, {"method": "rev-vdW-DF2", "program": "VASP 6.6.1", "values": {"volume": 15.12, "a": 12.323, "b": 24.871, "c": 13.022}, "minus_measured": {"volume": 0.05, "a": 0.108, "b": -0.158, "c": 0.007}, "volume_above_measured_percent": 0.3}, {"method": "revPBE+D3", "program": "our DFT code", "caution": "Some of these results are doubtful; see the notes after them.", "values": {"volume": 15.76, "a": 12.517, "b": 25.321, "c": 13.129}, "minus_measured": {"volume": 0.69, "a": 0.302, "b": 0.292, "c": 0.114}, "volume_above_measured_percent": 4.6, "vCPU_hours": 1.7, "longest_run": "Our DFT code, revPBE+D3 single point with band energies (66 atoms, 9 k-points, bands at 42 k-points): 92 s on 16 vCPUs (Intel Xeon)", "notes_on_the_results": {"notes": ["D3's coefficients change steeply with this crystal's size, which may have given it a false cell, energy, modulus or magnetic order."]}}, {"method": "rVV10", "program": "VASP 6.6.1", "values": {"volume": 15.33, "a": 12.4, "b": 24.989, "c": 13.058}, "minus_measured": {"volume": 0.26, "a": 0.185, "b": -0.04, "c": 0.043}, "volume_above_measured_percent": 1.7}, {"method": "vdW-DF-cx", "program": "VASP 6.6.1", "values": {"volume": 14.83, "a": 12.269, "b": 24.658, "c": 12.941}, "minus_measured": {"volume": -0.24, "a": 0.054, "b": -0.371, "c": -0.074}, "volume_above_measured_percent": -1.6}, {"method": "vdW-DF2", "program": "VASP 6.6.1", "values": {"volume": 16.52, "a": 12.625, "b": 25.766, "c": 13.408}, "minus_measured": {"volume": 1.45, "a": 0.41, "b": 0.737, "c": 0.393}, "volume_above_measured_percent": 9.6}, {"method": "vdW-DF3-opt2", "program": "VASP 6.6.1", "values": {"volume": 14.94, "a": 12.304, "b": 24.753, "c": 12.948}, "minus_measured": {"volume": -0.13, "a": 0.089, "b": -0.276, "c": -0.067}, "volume_above_measured_percent": -0.9}], "meta-GGAs": [{"method": "LAK", "program": "VASP 6.6.1", "values": {"volume": 15.68, "a": 12.437, "b": 25.285, "c": 13.167}, "minus_measured": {"volume": 0.61, "a": 0.222, "b": 0.256, "c": 0.152}, "volume_above_measured_percent": 4.1}, {"method": "MS2", "program": "VASP 6.6.1", "values": {"volume": 15.32, "a": 12.273, "b": 25.111, "c": 13.122}, "minus_measured": {"volume": 0.25, "a": 0.058, "b": 0.082, "c": 0.107}, "volume_above_measured_percent": 1.6}, {"method": "revTPSS", "program": "VASP 6.6.1", "values": {"volume": 15.54, "a": 12.265, "b": 25.292, "c": 13.228}, "minus_measured": {"volume": 0.47, "a": 0.05, "b": 0.263, "c": 0.213}, "volume_above_measured_percent": 3.1}, {"method": "r²SCAN", "program": "our DFT code", "values": {"volume": 15.29, "a": 12.318, "b": 25.007, "c": 13.1}, "minus_measured": {"volume": 0.22, "a": 0.103, "b": -0.022, "c": 0.085}, "volume_above_measured_percent": 1.4, "vCPU_hours": 1.7, "longest_run": "Our DFT code, r²SCAN relaxation (66 atoms, 9 k-points, 8 steps): 77 s on 16 vCPUs (Intel Xeon)"}, {"method": "r²SCAN", "program": "VASP 6.6.1", "values": {"volume": 15.3, "a": 12.31, "b": 25.043, "c": 13.1}, "minus_measured": {"volume": 0.23, "a": 0.095, "b": 0.014, "c": 0.085}, "volume_above_measured_percent": 1.5}, {"method": "r²SCAN+D3", "program": "our DFT code", "values": {"volume": 14.86, "a": 12.265, "b": 24.684, "c": 12.956}, "minus_measured": {"volume": -0.21, "a": 0.05, "b": -0.345, "c": -0.059}, "volume_above_measured_percent": -1.4, "vCPU_hours": 2.2, "longest_run": "Our DFT code, r²SCAN+D3 relaxation (66 atoms, 9 k-points, 10 steps): 2.2 min on 16 vCPUs (Intel Xeon)"}, {"method": "r²SCAN+D4", "program": "our DFT code", "values": {"volume": 14.9, "a": 12.277, "b": 24.702, "c": 12.969}, "minus_measured": {"volume": -0.17, "a": 0.062, "b": -0.327, "c": -0.046}, "volume_above_measured_percent": -1.2, "vCPU_hours": 1.9, "longest_run": "Our DFT code, r²SCAN+D4 single point (66 atoms, 45 k-points): 73 s on 16 vCPUs (Intel Xeon)"}, {"method": "r²SCAN+rVV10", "program": "our DFT code", "values": {"volume": 14.68, "a": 12.246, "b": 24.546, "c": 12.897}, "minus_measured": {"volume": -0.39, "a": 0.031, "b": -0.483, "c": -0.118}, "volume_above_measured_percent": -2.6, "vCPU_hours": 1.6, "longest_run": "Our DFT code, r²SCAN+rVV10 single point (66 atoms, 45 k-points): 75 s on 16 vCPUs (Intel Xeon)"}, {"method": "SCAN", "program": "VASP 6.6.1", "values": {"volume": 15.09, "a": 12.286, "b": 24.887, "c": 13.031}, "minus_measured": {"volume": 0.02, "a": 0.071, "b": -0.142, "c": 0.016}, "volume_above_measured_percent": 0.1}], "functionals with a Hubbard U": [{"method": "PBE+U", "program": "our DFT code", "values": {"volume": 16.63, "a": 12.373, "b": 26.081, "c": 13.604}, "minus_measured": {"volume": 1.56, "a": 0.158, "b": 1.052, "c": 0.589}, "volume_above_measured_percent": 10.3, "vCPU_hours": 1.6, "longest_run": "Our DFT code, PBE+U single point with band energies (66 atoms, 45 k-points, bands at 40 k-points): 91 s on 16 vCPUs (AMD EPYC)"}], "hybrid functionals": [{"method": "B3LYP", "program": "our DFT code", "values": {"volume": 17.02, "a": 12.359, "b": 26.483, "c": 13.729}, "minus_measured": {"volume": 1.95, "a": 0.144, "b": 1.454, "c": 0.714}, "volume_above_measured_percent": 12.9, "vCPU_hours": 6.2, "longest_run": "Our DFT code, B3LYP relaxation (66 atoms, 9 k-points, 14 steps): 7.2 min on 32 vCPUs (AMD EPYC)"}, {"method": "HSE06", "program": "our DFT code", "values": {"volume": 16.12, "a": 12.468, "b": 25.67, "c": 13.298}, "minus_measured": {"volume": 1.05, "a": 0.253, "b": 0.641, "c": 0.283}, "volume_above_measured_percent": 7.0, "vCPU_hours": 4.6, "longest_run": "Our DFT code, HSE06 relaxation (66 atoms, 9 k-points, 12 steps): 4.0 min on 32 vCPUs (AMD EPYC)"}, {"method": "HSE06+D3", "program": "our DFT code", "values": {"volume": 14.76, "a": 12.229, "b": 24.678, "c": 12.916}, "minus_measured": {"volume": -0.31, "a": 0.014, "b": -0.351, "c": -0.099}, "volume_above_measured_percent": -2.0, "vCPU_hours": 4.2, "longest_run": "Our DFT code, HSE06+D3 relaxation (66 atoms, 9 k-points, 9 steps): 2.8 min on 32 vCPUs (AMD EPYC)"}, {"method": "HSEsol", "program": "our DFT code", "values": {"volume": 14.95, "a": 12.184, "b": 24.935, "c": 12.991}, "minus_measured": {"volume": -0.12, "a": -0.031, "b": -0.094, "c": -0.024}, "volume_above_measured_percent": -0.8, "vCPU_hours": 27, "longest_run": "Our DFT code, HSEsol relaxation (66 atoms, 9 k-points, 8 steps): 43 min on 32 vCPUs (AMD EPYC)"}, {"method": "PBE0", "program": "our DFT code", "values": {"volume": 16.05, "a": 12.225, "b": 25.807, "c": 13.434}, "minus_measured": {"volume": 0.98, "a": 0.01, "b": 0.778, "c": 0.419}, "volume_above_measured_percent": 6.5, "vCPU_hours": 5.5, "longest_run": "Our DFT code, PBE0 relaxation (66 atoms, 9 k-points, 13 steps): 4.9 min on 32 vCPUs (AMD EPYC)"}, {"method": "r²SCAN0", "program": "our DFT code", "values": {"volume": 15.18, "a": 12.293, "b": 24.99, "c": 13.045}, "minus_measured": {"volume": 0.11, "a": 0.078, "b": -0.039, "c": 0.03}, "volume_above_measured_percent": 0.7, "vCPU_hours": 4.8, "longest_run": "Our DFT code, r²SCAN0 relaxation (66 atoms, 9 k-points, 11 steps): 4.3 min on 32 vCPUs (AMD EPYC)"}, {"method": "r²SCANh", "program": "our DFT code", "values": {"volume": 15.24, "a": 12.304, "b": 25.003, "c": 13.08}, "minus_measured": {"volume": 0.17, "a": 0.089, "b": -0.026, "c": 0.065}, "volume_above_measured_percent": 1.1, "vCPU_hours": 5.2, "longest_run": "Our DFT code, r²SCANh single point with band energies (66 atoms, 9 k-points, bands at 1 k-point): 3.0 min on 32 vCPUs (Intel Xeon)"}]}, "without_a_value": [{"methods": ["r²SCAN in ABINIT"]}, {"methods": ["r²SCAN-L in VASP"], "why": "Our set-up doesn't run it."}, {"methods": ["OFR2 in VASP"], "why": "Our set-up doesn't run it."}]}